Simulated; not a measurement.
{"formula": "K4Nb2S11", "space_group": "Pca2_1", "property": "cell", "units": {"volume": "Å³ per atom", "a": "Å", "b": "Å", "c": "Å"}, "notes": ["The measured volume is a single paper's, mostly at room temperature, and other papers' can differ from it by 1 or 2%.", "A calculated cell leaves out zero-point and thermal expansion, unless its method names them.", "The starting structure is a measured one from the Crystallography Open Database, with 68 atoms in the primitive cell.", "A method without structure_from relaxed the crystal itself. Its time sums all of its runs on this crystal, with any search of magnetic orders. A method with structure_from starts from that ground state, whose runs its time leaves out, and so does one with relaxed_again_from, which then relaxes the crystal by its own method. Runs on elements and free atoms, which many crystals share, are mostly left out too. Machines differ, so like runs' times can differ severalfold. K-points are counted before symmetry."], "measured": [{"quantity": "volume", "value": 25.87, "conditions": "at 293 K", "source": "European Journal of Solid State and Inorganic Chemistry 33, 527, 1996; COD 4030817"}, {"quantity": "a", "value": 13.107, "conditions": "at 293 K", "source": "European Journal of Solid State and Inorganic Chemistry 33, 527, 1996; COD 4030817"}, {"quantity": "b", "value": 7.471, "conditions": "at 293 K", "source": "European Journal of Solid State and Inorganic Chemistry 33, 527, 1996; COD 4030817"}, {"quantity": "c", "value": 17.966, "conditions": "at 293 K", "source": "European Journal of Solid State and Inorganic Chemistry 33, 527, 1996; COD 4030817"}], "calculated": {"the local density approximation": [{"method": "LDA", "program": "our DFT code", "values": {"volume": 23.71, "a": 12.823, "b": 7.256, "c": 17.33}, "minus_measured": {"volume": -2.16, "a": -0.284, "b": -0.215, "c": -0.636}, "volume_above_measured_percent": -8.3, "vCPU_hours": 1.7, "longest_run": "Our DFT code, LDA single point (68 atoms, 6 k-points, spin-polarised): 1.7 min on 16 vCPUs (Intel Xeon)"}], "GGAs": [{"method": "AM05", "program": "VASP 6.6.1", "values": {"volume": 27.0, "a": 13.406, "b": 7.531, "c": 18.188}, "minus_measured": {"volume": 1.13, "a": 0.299, "b": 0.06, "c": 0.222}, "volume_above_measured_percent": 4.4}, {"method": "BLYP", "program": "our DFT code", "values": {"volume": 30.07, "a": 13.912, "b": 7.712, "c": 19.057}, "minus_measured": {"volume": 4.2, "a": 0.805, "b": 0.241, "c": 1.091}, "volume_above_measured_percent": 16.2, "vCPU_hours": 1.7, "longest_run": "Our DFT code, BLYP single point with band energies (68 atoms, 6 k-points, bands at 44 k-points): 2.2 min on 16 vCPUs (Intel Xeon)"}, {"method": "PBE", "program": "VASP 6.6.1", "values": {"volume": 27.74, "a": 13.53, "b": 7.57, "c": 18.417}, "minus_measured": {"volume": 1.87, "a": 0.423, "b": 0.099, "c": 0.451}, "volume_above_measured_percent": 7.2}, {"method": "PBE", "program": "our DFT code", "values": {"volume": 27.76, "a": 13.54, "b": 7.573, "c": 18.413}, "minus_measured": {"volume": 1.89, "a": 0.433, "b": 0.102, "c": 0.447}, "volume_above_measured_percent": 7.3, "vCPU_hours": 2.0, "longest_run": "Our DFT code, PBE single point with band energies (68 atoms, 6 k-points, bands at 44 k-points): 2.5 min on 16 vCPUs (Intel Xeon)"}, {"method": "PBEsol", "program": "our DFT code", "values": {"volume": 25.52, "a": 13.144, "b": 7.424, "c": 17.784}, "minus_measured": {"volume": -0.35, "a": 0.037, "b": -0.047, "c": -0.182}, "volume_above_measured_percent": -1.4, "vCPU_hours": 1.3, "longest_run": "Our DFT code, PBEsol single point with band energies (68 atoms, 6 k-points, bands at 26 k-points): 93 s on 16 vCPUs (AMD EPYC)"}, {"method": "PBEsol", "program": "VASP 6.6.1", "values": {"volume": 25.51, "a": 13.142, "b": 7.421, "c": 17.79}, "minus_measured": {"volume": -0.36, "a": 0.035, "b": -0.05, "c": -0.176}, "volume_above_measured_percent": -1.4}, {"method": "revPBE", "program": "our DFT code", "values": {"volume": 30.33, "a": 13.911, "b": 7.786, "c": 19.044}, "minus_measured": {"volume": 4.46, "a": 0.804, "b": 0.315, "c": 1.078}, "volume_above_measured_percent": 17.2, "vCPU_hours": 2.2, "longest_run": "Our DFT code, revPBE single point with band energies (68 atoms, 6 k-points, bands at 35 k-points): 3.0 min on 16 vCPUs (Intel Xeon)"}, {"method": "RPBE", "program": "our DFT code", "values": {"volume": 30.74, "a": 13.976, "b": 7.824, "c": 19.119}, "minus_measured": {"volume": 4.87, "a": 0.869, "b": 0.353, "c": 1.153}, "volume_above_measured_percent": 18.8, "vCPU_hours": 2.4, "longest_run": "Our DFT code, RPBE single point with band energies (68 atoms, 6 k-points, bands at 35 k-points): 3.1 min on 16 vCPUs (Intel Xeon)"}], "GGAs with dispersion forces": [{"method": "BEEF-vdW", "program": "VASP 6.6.1", "values": {"volume": 27.98, "a": 13.562, "b": 7.582, "c": 18.501}, "minus_measured": {"volume": 2.11, "a": 0.455, "b": 0.111, "c": 0.535}, "volume_above_measured_percent": 8.1}, {"method": "optB86b-vdW", "program": "VASP 6.6.1", "values": {"volume": 25.45, "a": 13.105, "b": 7.411, "c": 17.822}, "minus_measured": {"volume": -0.42, "a": -0.002, "b": -0.06, "c": -0.144}, "volume_above_measured_percent": -1.6}, {"method": "optB88-vdW", "program": "VASP 6.6.1", "values": {"volume": 25.76, "a": 13.171, "b": 7.42, "c": 17.926}, "minus_measured": {"volume": -0.11, "a": 0.064, "b": -0.051, "c": -0.04}, "volume_above_measured_percent": -0.4}, {"method": "PBE+D3", "program": "our DFT code", "values": {"volume": 25.21, "a": 13.079, "b": 7.382, "c": 17.752}, "minus_measured": {"volume": -0.66, "a": -0.028, "b": -0.089, "c": -0.214}, "volume_above_measured_percent": -2.6, "vCPU_hours": 1.8, "longest_run": "Our DFT code, PBE+D3 single point with band energies (68 atoms, 6 k-points, bands at 29 k-points): 2.6 min on 16 vCPUs (Intel Xeon)"}, {"method": "rev-vdW-DF2", "program": "VASP 6.6.1", "values": {"volume": 25.56, "a": 13.134, "b": 7.413, "c": 17.849}, "minus_measured": {"volume": -0.31, "a": 0.027, "b": -0.058, "c": -0.117}, "volume_above_measured_percent": -1.2}, {"method": "revPBE+D3", "program": "our DFT code", "values": {"volume": 24.92, "a": 13.003, "b": 7.374, "c": 17.674}, "minus_measured": {"volume": -0.95, "a": -0.104, "b": -0.097, "c": -0.292}, "volume_above_measured_percent": -3.7, "vCPU_hours": 1.5, "longest_run": "Our DFT code, revPBE+D3 single point with band energies (68 atoms, 8 k-points, bands at 29 k-points): 1.9 min on 16 vCPUs (Intel Xeon)"}, {"method": "rVV10", "program": "VASP 6.6.1", "values": {"volume": 25.76, "a": 13.163, "b": 7.406, "c": 17.968}, "minus_measured": {"volume": -0.11, "a": 0.056, "b": -0.065, "c": 0.002}, "volume_above_measured_percent": -0.4}, {"method": "vdW-DF-cx", "program": "VASP 6.6.1", "values": {"volume": 25.51, "a": 13.105, "b": 7.429, "c": 17.814}, "minus_measured": {"volume": -0.36, "a": -0.002, "b": -0.042, "c": -0.152}, "volume_above_measured_percent": -1.4}, {"method": "vdW-DF2", "program": "VASP 6.6.1", "values": {"volume": 27.77, "a": 13.546, "b": 7.526, "c": 18.523}, "minus_measured": {"volume": 1.9, "a": 0.439, "b": 0.055, "c": 0.557}, "volume_above_measured_percent": 7.3}, {"method": "vdW-DF3-opt2", "program": "VASP 6.6.1", "values": {"volume": 25.2, "a": 13.066, "b": 7.385, "c": 17.756}, "minus_measured": {"volume": -0.67, "a": -0.041, "b": -0.086, "c": -0.21}, "volume_above_measured_percent": -2.6}], "meta-GGAs": [{"method": "LAK", "program": "VASP 6.6.1", "values": {"volume": 26.37, "a": 13.281, "b": 7.44, "c": 18.147}, "minus_measured": {"volume": 0.5, "a": 0.174, "b": -0.031, "c": 0.181}, "volume_above_measured_percent": 1.9}, {"method": "MS2", "program": "VASP 6.6.1", "values": {"volume": 26.65, "a": 13.335, "b": 7.489, "c": 18.149}, "minus_measured": {"volume": 0.78, "a": 0.228, "b": 0.018, "c": 0.183}, "volume_above_measured_percent": 3.0}, {"method": "revTPSS", "program": "VASP 6.6.1", "values": {"volume": 27.0, "a": 13.358, "b": 7.552, "c": 18.201}, "minus_measured": {"volume": 1.13, "a": 0.251, "b": 0.081, "c": 0.235}, "volume_above_measured_percent": 4.4}, {"method": "r²SCAN", "program": "our DFT code", "values": {"volume": 26.47, "a": 13.283, "b": 7.49, "c": 18.09}, "minus_measured": {"volume": 0.6, "a": 0.176, "b": 0.019, "c": 0.124}, "volume_above_measured_percent": 2.3, "vCPU_hours": 1.8, "longest_run": "Our DFT code, r²SCAN single point (68 atoms, 6 k-points, spin-polarised): 1.8 min on 16 vCPUs (Intel Xeon)"}, {"method": "r²SCAN", "program": "VASP 6.6.1", "values": {"volume": 26.45, "a": 13.284, "b": 7.484, "c": 18.089}, "minus_measured": {"volume": 0.58, "a": 0.177, "b": 0.013, "c": 0.123}, "volume_above_measured_percent": 2.2}, {"method": "r²SCAN+D3", "program": "our DFT code", "values": {"volume": 25.4, "a": 13.09, "b": 7.402, "c": 17.826}, "minus_measured": {"volume": -0.47, "a": -0.017, "b": -0.069, "c": -0.14}, "volume_above_measured_percent": -1.8, "vCPU_hours": 1.6, "longest_run": "Our DFT code, r²SCAN+D3 single point with band energies (68 atoms, 6 k-points, bands at 31 k-points): 2.2 min on 16 vCPUs (Intel Xeon)"}, {"method": "r²SCAN+D4", "program": "our DFT code", "values": {"volume": 25.84, "a": 13.171, "b": 7.436, "c": 17.938}, "minus_measured": {"volume": -0.03, "a": 0.064, "b": -0.035, "c": -0.028}, "volume_above_measured_percent": -0.1, "vCPU_hours": 1.7, "longest_run": "Our DFT code, r²SCAN+D4 single point with band energies (68 atoms, 6 k-points, bands at 29 k-points): 2.0 min on 16 vCPUs (AMD EPYC)"}, {"method": "r²SCAN+rVV10", "program": "our DFT code", "values": {"volume": 25.46, "a": 13.093, "b": 7.417, "c": 17.83}, "minus_measured": {"volume": -0.41, "a": -0.014, "b": -0.054, "c": -0.136}, "volume_above_measured_percent": -1.6, "vCPU_hours": 1.3, "longest_run": "Our DFT code, r²SCAN+rVV10 single point (68 atoms, 45 k-points): 71 s on 16 vCPUs (AMD EPYC)"}, {"method": "r²SCAN-L", "program": "VASP 6.6.1", "values": {"volume": 26.12, "a": 13.219, "b": 7.456, "c": 18.021}, "minus_measured": {"volume": 0.25, "a": 0.112, "b": -0.015, "c": 0.055}, "volume_above_measured_percent": 1.0}, {"method": "SCAN", "program": "VASP 6.6.1", "values": {"volume": 26.04, "a": 13.21, "b": 7.452, "c": 17.986}, "minus_measured": {"volume": 0.17, "a": 0.103, "b": -0.019, "c": 0.02}, "volume_above_measured_percent": 0.6}], "hybrid functionals": [{"method": "B3LYP", "program": "our DFT code", "values": {"volume": 28.95, "a": 13.726, "b": 7.625, "c": 18.808}, "minus_measured": {"volume": 3.08, "a": 0.619, "b": 0.154, "c": 0.842}, "volume_above_measured_percent": 11.9, "vCPU_hours": 6.9, "longest_run": "Our DFT code, B3LYP relaxation (68 atoms, 4 k-points, 8 steps): 4.8 min on 32 vCPUs (AMD EPYC)"}, {"method": "HSE06", "program": "our DFT code", "values": {"volume": 27.25, "a": 13.425, "b": 7.542, "c": 18.3}, "minus_measured": {"volume": 1.38, "a": 0.318, "b": 0.071, "c": 0.334}, "volume_above_measured_percent": 5.3, "vCPU_hours": 5.7, "longest_run": "Our DFT code, HSE06 relaxation (68 atoms, 4 k-points, 7 steps): 3.0 min on 32 vCPUs (AMD EPYC)"}, {"method": "HSE06", "program": "VASP 6.6.1", "values": {"volume": 27.22, "a": 13.416, "b": 7.534, "c": 18.313}, "minus_measured": {"volume": 1.35, "a": 0.309, "b": 0.063, "c": 0.347}, "volume_above_measured_percent": 5.2}, {"method": "HSE06+D3", "program": "our DFT code", "values": {"volume": 24.37, "a": 12.911, "b": 7.303, "c": 17.576}, "minus_measured": {"volume": -1.5, "a": -0.196, "b": -0.168, "c": -0.39}, "volume_above_measured_percent": -5.8, "vCPU_hours": 5.1, "longest_run": "Our DFT code, HSE06+D3 relaxation (68 atoms, 4 k-points, 9 steps): 3.8 min on 32 vCPUs (Intel Xeon)"}, {"method": "HSEsol", "program": "our DFT code", "values": {"volume": 25.68, "a": 13.153, "b": 7.422, "c": 17.889}, "minus_measured": {"volume": -0.19, "a": 0.046, "b": -0.049, "c": -0.077}, "volume_above_measured_percent": -0.7, "vCPU_hours": 18, "longest_run": "Our DFT code, HSEsol relaxation (68 atoms, 4 k-points, 6 steps): 24 min on 32 vCPUs (AMD EPYC)"}, {"method": "PBE0", "program": "our DFT code", "values": {"volume": 27.18, "a": 13.411, "b": 7.534, "c": 18.294}, "minus_measured": {"volume": 1.31, "a": 0.304, "b": 0.063, "c": 0.328}, "volume_above_measured_percent": 5.1, "vCPU_hours": 9.0, "longest_run": "Our DFT code, PBE0 relaxation (68 atoms, 4 k-points, 8 steps): 8.0 min on 32 vCPUs (Intel Xeon)"}, {"method": "r²SCAN0", "program": "our DFT code", "values": {"volume": 26.32, "a": 13.248, "b": 7.479, "c": 18.065}, "minus_measured": {"volume": 0.45, "a": 0.141, "b": 0.008, "c": 0.099}, "volume_above_measured_percent": 1.7, "vCPU_hours": 5.1, "longest_run": "Our DFT code, r²SCAN0 relaxation (68 atoms, 4 k-points, 7 steps): 3.4 min on 32 vCPUs (AMD EPYC)"}, {"method": "r²SCANh", "program": "our DFT code", "values": {"volume": 26.42, "a": 13.268, "b": 7.486, "c": 18.085}, "minus_measured": {"volume": 0.55, "a": 0.161, "b": 0.015, "c": 0.119}, "volume_above_measured_percent": 2.1, "vCPU_hours": 5.8, "longest_run": "Our DFT code, r²SCANh relaxation (68 atoms, 4 k-points, 7 steps): 4.0 min on 32 vCPUs (Intel Xeon)"}]}, "without_a_value": [{"methods": ["r²SCAN in ABINIT"], "why": "It gave no result. Our own script stopped ABINIT's run of band energies, because its log had been silent for 30 minutes. But ABINIT logs only the first k-point of such a run, so it was probably still working. That is listed as an error, though the stop was ours."}, {"methods": ["OFR2 in VASP"], "why": "Our set-up doesn't run it."}]}